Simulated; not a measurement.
{"formula": "AlO(OH)", "space_group": "Pmn2_1", "property": "cell", "units": {"volume": "Å³ per atom", "a": "Å", "b": "Å", "c": "Å"}, "notes": ["The measured volume is a single paper's, mostly at room temperature, and other papers' can differ from it by 1 or 2%.", "A calculated cell leaves out zero-point and thermal expansion, unless its method names them.", "The starting structure is a measured one from the Crystallography Open Database, with 8 atoms in the primitive cell.", "A method without structure_from relaxed the crystal itself. Its time sums all of its runs on this crystal, with any search of magnetic orders. A method with structure_from starts from that ground state, whose runs its time leaves out, and so does one with relaxed_again_from, which then relaxes the crystal by its own method. Runs on elements and free atoms, which many crystals share, are mostly left out too. Machines differ, so like runs' times can differ severalfold. K-points are counted before symmetry."], "measured": [{"quantity": "volume", "value": 7.05, "conditions": "at an unlisted temperature", "source": "Komatsu et al., Physics and Chemistry of Minerals 38, 727, 2011; COD 1544547"}, {"quantity": "a", "value": 2.832, "conditions": "at an unlisted temperature", "source": "Komatsu et al., Physics and Chemistry of Minerals 38, 727, 2011; COD 1544547"}, {"quantity": "b", "value": 4.224, "conditions": "at an unlisted temperature", "source": "Komatsu et al., Physics and Chemistry of Minerals 38, 727, 2011; COD 1544547"}, {"quantity": "c", "value": 4.712, "conditions": "at an unlisted temperature", "source": "Komatsu et al., Physics and Chemistry of Minerals 38, 727, 2011; COD 1544547"}], "calculated": {"the local density approximation": [{"method": "LDA", "program": "our DFT code", "values": {"volume": 6.78, "a": 2.812, "b": 4.144, "c": 4.655}, "minus_measured": {"volume": -0.27, "a": -0.02, "b": -0.08, "c": -0.057}, "volume_above_measured_percent": -3.7, "vCPU_hours": 0.031, "longest_run": "Our DFT code, LDA single point with band energies (8 atoms, 168 k-points, bands at 198 k-points): 7 s on 4 vCPUs (AMD EPYC)"}], "GGAs": [{"method": "AM05", "program": "VASP 6.6.1", "values": {"volume": 7.03, "a": 2.842, "b": 4.198, "c": 4.714}, "minus_measured": {"volume": -0.02, "a": 0.01, "b": -0.026, "c": 0.002}, "volume_above_measured_percent": -0.2}, {"method": "BLYP", "program": "our DFT code", "values": {"volume": 7.54, "a": 2.872, "b": 4.336, "c": 4.842}, "minus_measured": {"volume": 0.49, "a": 0.04, "b": 0.112, "c": 0.13}, "volume_above_measured_percent": 7.0, "vCPU_hours": 0.028, "longest_run": "Our DFT code, BLYP single point with band energies (8 atoms, 144 k-points, bands at 177 k-points): 7 s on 4 vCPUs (AMD EPYC)"}, {"method": "PBE", "program": "our DFT code", "values": {"volume": 7.29, "a": 2.863, "b": 4.267, "c": 4.772}, "minus_measured": {"volume": 0.24, "a": 0.031, "b": 0.043, "c": 0.06}, "volume_above_measured_percent": 3.4, "vCPU_hours": 0.034, "longest_run": "Our DFT code, PBE relaxation (8 atoms, 144 k-points, 7 steps): 10 s on 4 vCPUs (AMD EPYC)"}, {"method": "PBEsol", "program": "our DFT code", "values": {"volume": 7.02, "a": 2.841, "b": 4.198, "c": 4.709}, "minus_measured": {"volume": -0.03, "a": 0.009, "b": -0.026, "c": -0.003}, "volume_above_measured_percent": -0.4, "vCPU_hours": 0.037, "longest_run": "Our DFT code, PBEsol single point (8 atoms, 672 k-points): 11 s on 4 vCPUs (Intel Xeon)"}, {"method": "revPBE", "program": "our DFT code", "values": {"volume": 7.47, "a": 2.877, "b": 4.313, "c": 4.818}, "minus_measured": {"volume": 0.42, "a": 0.045, "b": 0.089, "c": 0.106}, "volume_above_measured_percent": 6.0, "vCPU_hours": 0.036, "longest_run": "Our DFT code, revPBE relaxation (8 atoms, 144 k-points, 8 steps): 11 s on 4 vCPUs (AMD EPYC)"}, {"method": "RPBE", "program": "our DFT code", "values": {"volume": 7.54, "a": 2.881, "b": 4.332, "c": 4.836}, "minus_measured": {"volume": 0.49, "a": 0.049, "b": 0.108, "c": 0.124}, "volume_above_measured_percent": 7.1, "vCPU_hours": 0.032, "longest_run": "Our DFT code, RPBE relaxation (8 atoms, 144 k-points, 8 steps): 9 s on 4 vCPUs (AMD EPYC)"}], "GGAs with dispersion forces": [{"method": "BEEF-vdW", "program": "VASP 6.6.1", "values": {"volume": 7.41, "a": 2.861, "b": 4.313, "c": 4.803}, "minus_measured": {"volume": 0.36, "a": 0.029, "b": 0.089, "c": 0.091}, "volume_above_measured_percent": 5.1}, {"method": "optB86b-vdW", "program": "VASP 6.6.1", "values": {"volume": 7.15, "a": 2.85, "b": 4.234, "c": 4.738}, "minus_measured": {"volume": 0.1, "a": 0.018, "b": 0.01, "c": 0.026}, "volume_above_measured_percent": 1.4}, {"method": "optB88-vdW", "program": "VASP 6.6.1", "values": {"volume": 7.21, "a": 2.854, "b": 4.253, "c": 4.752}, "minus_measured": {"volume": 0.16, "a": 0.022, "b": 0.029, "c": 0.04}, "volume_above_measured_percent": 2.3}, {"method": "PBE+D3", "program": "our DFT code", "values": {"volume": 7.11, "a": 2.845, "b": 4.226, "c": 4.73}, "minus_measured": {"volume": 0.06, "a": 0.013, "b": 0.002, "c": 0.018}, "volume_above_measured_percent": 0.9, "vCPU_hours": 0.032, "longest_run": "Our DFT code, PBE+D3 single point with band energies (8 atoms, 144 k-points, bands at 176 k-points): 8 s on 4 vCPUs (AMD EPYC)"}, {"method": "rev-vdW-DF2", "program": "VASP 6.6.1", "values": {"volume": 7.16, "a": 2.852, "b": 4.235, "c": 4.74}, "minus_measured": {"volume": 0.11, "a": 0.02, "b": 0.011, "c": 0.028}, "volume_above_measured_percent": 1.6}, {"method": "revPBE+D3", "program": "our DFT code", "values": {"volume": 7.1, "a": 2.842, "b": 4.226, "c": 4.727}, "minus_measured": {"volume": 0.05, "a": 0.01, "b": 0.002, "c": 0.015}, "volume_above_measured_percent": 0.7, "vCPU_hours": 0.037, "longest_run": "Our DFT code, revPBE+D3 relaxation (8 atoms, 144 k-points, 7 steps): 10 s on 4 vCPUs (AMD EPYC)"}, {"method": "rVV10", "program": "VASP 6.6.1", "values": {"volume": 7.37, "a": 2.871, "b": 4.287, "c": 4.788}, "minus_measured": {"volume": 0.32, "a": 0.039, "b": 0.063, "c": 0.076}, "volume_above_measured_percent": 4.6}, {"method": "vdW-DF-cx", "program": "VASP 6.6.1", "values": {"volume": 7.1, "a": 2.847, "b": 4.219, "c": 4.725}, "minus_measured": {"volume": 0.05, "a": 0.015, "b": -0.005, "c": 0.013}, "volume_above_measured_percent": 0.7}, {"method": "vdW-DF2", "program": "VASP 6.6.1", "values": {"volume": 7.69, "a": 2.883, "b": 4.379, "c": 4.874}, "minus_measured": {"volume": 0.64, "a": 0.051, "b": 0.155, "c": 0.162}, "volume_above_measured_percent": 9.2}, {"method": "vdW-DF3-opt2", "program": "VASP 6.6.1", "values": {"volume": 7.12, "a": 2.848, "b": 4.227, "c": 4.732}, "minus_measured": {"volume": 0.07, "a": 0.016, "b": 0.003, "c": 0.02}, "volume_above_measured_percent": 1.1}], "meta-GGAs": [{"method": "LAK", "program": "VASP 6.6.1", "values": {"volume": 7.2, "a": 2.839, "b": 4.272, "c": 4.748}, "minus_measured": {"volume": 0.15, "a": 0.007, "b": 0.048, "c": 0.036}, "volume_above_measured_percent": 2.2}, {"method": "MS2", "program": "VASP 6.6.1", "values": {"volume": 7.12, "a": 2.83, "b": 4.259, "c": 4.724}, "minus_measured": {"volume": 0.07, "a": -0.002, "b": 0.035, "c": 0.012}, "volume_above_measured_percent": 1.0}, {"method": "revTPSS", "program": "VASP 6.6.1", "values": {"volume": 7.19, "a": 2.845, "b": 4.269, "c": 4.74}, "minus_measured": {"volume": 0.14, "a": 0.013, "b": 0.045, "c": 0.028}, "volume_above_measured_percent": 2.1}, {"method": "r²SCAN", "program": "our DFT code", "values": {"volume": 7.05, "a": 2.832, "b": 4.226, "c": 4.715}, "minus_measured": {"volume": 0.0, "a": 0.0, "b": 0.002, "c": 0.003}, "volume_above_measured_percent": 0.1, "vCPU_hours": 0.034, "longest_run": "Our DFT code, r²SCAN relaxation (8 atoms, 144 k-points, 6 steps): 9 s on 4 vCPUs (AMD EPYC)"}, {"method": "r²SCAN", "program": "VASP 6.6.1", "values": {"volume": 7.03, "a": 2.83, "b": 4.221, "c": 4.71}, "minus_measured": {"volume": -0.02, "a": -0.002, "b": -0.003, "c": -0.002}, "volume_above_measured_percent": -0.2}, {"method": "r²SCAN+D3", "program": "our DFT code", "values": {"volume": 6.98, "a": 2.825, "b": 4.208, "c": 4.697}, "minus_measured": {"volume": -0.07, "a": -0.007, "b": -0.016, "c": -0.015}, "volume_above_measured_percent": -1.0, "vCPU_hours": 0.037, "longest_run": "Our DFT code, r²SCAN+D3 relaxation (8 atoms, 144 k-points, 8 steps): 9 s on 4 vCPUs (AMD EPYC)"}, {"method": "r²SCAN+D4", "program": "our DFT code", "values": {"volume": 6.99, "a": 2.826, "b": 4.212, "c": 4.7}, "minus_measured": {"volume": -0.06, "a": -0.006, "b": -0.012, "c": -0.012}, "volume_above_measured_percent": -0.8, "vCPU_hours": 0.032, "longest_run": "Our DFT code, r²SCAN+D4 single point with band energies (8 atoms, 144 k-points, bands at 198 k-points): 8 s on 4 vCPUs (AMD EPYC)"}, {"method": "r²SCAN+rVV10", "program": "our DFT code", "values": {"volume": 7.0, "a": 2.828, "b": 4.213, "c": 4.702}, "minus_measured": {"volume": -0.05, "a": -0.004, "b": -0.011, "c": -0.01}, "volume_above_measured_percent": -0.6, "vCPU_hours": 0.038, "longest_run": "Our DFT code, r²SCAN+rVV10 relaxation (8 atoms, 144 k-points, 8 steps): 10 s on 4 vCPUs (AMD EPYC)"}, {"method": "SCAN", "program": "VASP 6.6.1", "values": {"volume": 7.0, "a": 2.827, "b": 4.212, "c": 4.702}, "minus_measured": {"volume": -0.05, "a": -0.005, "b": -0.012, "c": -0.01}, "volume_above_measured_percent": -0.7}], "hybrid functionals": [{"method": "B3LYP", "program": "our DFT code", "values": {"volume": 7.27, "a": 2.841, "b": 4.288, "c": 4.774}, "minus_measured": {"volume": 0.22, "a": 0.009, "b": 0.064, "c": 0.062}, "volume_above_measured_percent": 3.2, "vCPU_hours": 0.16, "longest_run": "Our DFT code, B3LYP relaxation (8 atoms, 54 k-points, 7 steps): 14 s on 16 vCPUs (Intel Xeon)"}, {"method": "HSE06", "program": "our DFT code", "values": {"volume": 7.05, "a": 2.829, "b": 4.23, "c": 4.715}, "minus_measured": {"volume": 0.0, "a": -0.003, "b": 0.006, "c": 0.003}, "volume_above_measured_percent": 0.1, "vCPU_hours": 0.13, "longest_run": "Our DFT code, HSE06 relaxation (8 atoms, 54 k-points, 7 steps): 14 s on 16 vCPUs (Intel Xeon)"}, {"method": "HSE06+D3", "program": "our DFT code", "values": {"volume": 6.89, "a": 2.811, "b": 4.193, "c": 4.676}, "minus_measured": {"volume": -0.16, "a": -0.021, "b": -0.031, "c": -0.036}, "volume_above_measured_percent": -2.2, "vCPU_hours": 0.1, "longest_run": "Our DFT code, r²SCAN+rVV10 relaxation (8 atoms, 144 k-points, 8 steps): 10 s on 4 vCPUs (AMD EPYC)"}, {"method": "HSEsol", "program": "our DFT code", "values": {"volume": 6.88, "a": 2.814, "b": 4.183, "c": 4.674}, "minus_measured": {"volume": -0.17, "a": -0.018, "b": -0.041, "c": -0.038}, "volume_above_measured_percent": -2.4, "vCPU_hours": 0.85, "longest_run": "Our DFT code, HSEsol relaxation (8 atoms, 54 k-points, 8 steps): 2.8 min on 16 vCPUs (Intel Xeon)"}, {"method": "PBE0", "program": "our DFT code", "values": {"volume": 7.05, "a": 2.829, "b": 4.231, "c": 4.715}, "minus_measured": {"volume": 0.0, "a": -0.003, "b": 0.007, "c": 0.003}, "volume_above_measured_percent": 0.1, "vCPU_hours": 0.1, "longest_run": "Our DFT code, r²SCAN relaxation (8 atoms, 144 k-points, 6 steps): 9 s on 4 vCPUs (AMD EPYC)"}, {"method": "r²SCAN0", "program": "our DFT code", "values": {"volume": 6.93, "a": 2.812, "b": 4.209, "c": 4.684}, "minus_measured": {"volume": -0.12, "a": -0.02, "b": -0.015, "c": -0.028}, "volume_above_measured_percent": -1.6, "vCPU_hours": 0.15, "longest_run": "Our DFT code, r²SCAN0 relaxation (8 atoms, 54 k-points, 6 steps): 15 s on 16 vCPUs (Intel Xeon)"}, {"method": "r²SCANh", "program": "our DFT code", "values": {"volume": 7.0, "a": 2.824, "b": 4.219, "c": 4.703}, "minus_measured": {"volume": -0.05, "a": -0.008, "b": -0.005, "c": -0.009}, "volume_above_measured_percent": -0.6, "vCPU_hours": 0.11, "longest_run": "Our DFT code, r²SCANh relaxation (8 atoms, 54 k-points, 7 steps): 10 s on 16 vCPUs (Intel Xeon)"}]}, "without_a_value": [{"methods": ["OFR2 in VASP"], "why": "Our set-up doesn't run it."}]}